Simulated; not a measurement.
{"formula": "H4B2O4", "space_group": "P2_1/c", "property": "cell", "units": {"volume": "Å³ per atom", "a": "Å", "b": "Å", "c": "Å", "β": "degrees"}, "notes": ["The measured volume is a single paper's, mostly at room temperature, and other papers' can differ from it by 1 or 2%.", "A calculated cell leaves out zero-point and thermal expansion, unless its method names them.", "The starting structure is a measured one from the Crystallography Open Database, with 40 atoms in the primitive cell.", "The measured cell has been carried to the calculated one's setting, which needn't be its paper's.", "A method without structure_from relaxed the crystal itself. Its time sums all of its runs on this crystal, with any search of magnetic orders. A method with structure_from starts from that ground state, whose runs its time leaves out, and so does one with relaxed_again_from, which then relaxes the crystal by its own method. Runs on elements and free atoms, which many crystals share, are mostly left out too. Machines differ, so like runs' times can differ severalfold. K-points are counted before symmetry."], "caution": "Some of these results are doubtful; see the notes after them.", "measured": [{"quantity": "volume", "value": 8.98, "conditions": "at an unlisted temperature", "source": "Baber et al., New Journal of Chemistry, 2003; COD 7050579"}, {"quantity": "a", "value": 7.409, "conditions": "at an unlisted temperature", "source": "Baber et al., New Journal of Chemistry, 2003; COD 7050579"}, {"quantity": "b", "value": 7.666, "conditions": "at an unlisted temperature", "source": "Baber et al., New Journal of Chemistry, 2003; COD 7050579"}, {"quantity": "c", "value": 7.042, "conditions": "at an unlisted temperature", "source": "Baber et al., New Journal of Chemistry, 2003; COD 7050579"}, {"quantity": "β", "value": 116.04, "conditions": "at an unlisted temperature", "source": "Baber et al., New Journal of Chemistry, 2003; COD 7050579"}], "calculated": {"learned potentials": [{"method": "MACE-MPA-0 (a learned potential that was trained on PBE), at its own relaxed structure and not DFT's", "program": "UPET 0.3.1; MACE 0.3.16; ASE 3.30", "calculation": "a look by learned potentials", "notes": ["If its parts are held together only weakly, the volume can be far off, since the energy then changes little with the gaps between them and no potential has dispersion."], "values": {"volume": 11.32}, "minus_measured": {"volume": 2.34}, "vCPU_hours": 1.5, "longest_run": "The learned potentials MACE-MPA-0, PET-MAD, PET-OMat and PET-OMATPES, relaxation in each (40 atoms): 3.4 min on 4 vCPUs (Intel Xeon)", "time_is_shared_with": ["PET-MAD", "PET-OMATPES"]}, {"method": "PET-MAD (a learned potential that was trained on r²SCAN), at its own relaxed structure and not DFT's", "program": "UPET 0.3.1; MACE 0.3.16; ASE 3.30", "calculation": "a look by learned potentials", "notes": ["If its parts are held together only weakly, the volume can be far off, since the energy then changes little with the gaps between them and no potential has dispersion."], "values": {"volume": 8.87}, "minus_measured": {"volume": -0.11}, "vCPU_hours": 1.5, "longest_run": "The learned potentials MACE-MPA-0, PET-MAD, PET-OMat and PET-OMATPES, relaxation in each (40 atoms): 3.4 min on 4 vCPUs (Intel Xeon)", "time_is_shared_with": ["PET-OMATPES", "MACE-MPA-0"]}, {"method": "PET-OMATPES (a learned potential that was trained on r²SCAN), at its own relaxed structure and not DFT's", "program": "UPET 0.3.1; MACE 0.3.16; ASE 3.30", "calculation": "a look by learned potentials", "notes": ["If its parts are held together only weakly, the volume can be far off, since the energy then changes little with the gaps between them and no potential has dispersion."], "values": {"volume": 8.68}, "minus_measured": {"volume": -0.3}, "vCPU_hours": 1.5, "longest_run": "The learned potentials MACE-MPA-0, PET-MAD, PET-OMat and PET-OMATPES, relaxation in each (40 atoms): 3.4 min on 4 vCPUs (Intel Xeon)", "time_is_shared_with": ["PET-MAD", "MACE-MPA-0"]}], "the local density approximation": [{"method": "LDA", "program": "our DFT code", "values": {"volume": 7.9, "a": 6.897, "b": 7.401, "c": 6.819, "β": 114.8}, "minus_measured": {"volume": -1.08, "a": -0.512, "b": -0.265, "c": -0.223, "β": -1.24}, "volume_above_measured_percent": -12.1, "vCPU_hours": 0.22, "longest_run": "Our DFT code, LDA relaxation (40 atoms, 36 k-points, 13 steps): 8 s on 16 vCPUs (AMD EPYC)"}], "GGAs": [{"method": "BLYP", "program": "our DFT code", "caution": "Some of these results are doubtful; see the notes after them.", "values": {"volume": 24.3}, "minus_measured": {"volume": 15.32}, "volume_above_measured_percent": 170.5, "vCPU_hours": 0.75, "longest_run": "Our DFT code, BLYP relaxation, unconverged (40 atoms, 36 k-points, 30 steps): 28 s on 16 vCPUs (AMD EPYC)"}, {"method": "PBE", "program": "VASP 6.6.1", "caution": "Some of these results are doubtful; see the notes after them.", "values": {"volume": 11.47, "a": 9.034, "b": 7.668, "c": 8.403, "β": 127.96}, "minus_measured": {"volume": 2.49, "a": 1.625, "b": 0.002, "c": 1.361, "β": 11.92}, "volume_above_measured_percent": 27.7}, {"method": "PBE", "program": "our DFT code", "caution": "Some of these results are doubtful; see the notes after them.", "values": {"volume": 11.54}, "minus_measured": {"volume": 2.56}, "volume_above_measured_percent": 28.5, "vCPU_hours": 0.29, "longest_run": "Our DFT code, PBE relaxation (40 atoms, 36 k-points, 14 steps): 11 s on 16 vCPUs (AMD EPYC)"}, {"method": "PBEsol", "program": "our DFT code", "values": {"volume": 9.57, "a": 7.851, "b": 7.525, "c": 7.627, "β": 121.84}, "minus_measured": {"volume": 0.59, "a": 0.442, "b": -0.141, "c": 0.585, "β": 5.8}, "volume_above_measured_percent": 6.5, "vCPU_hours": 0.3, "longest_run": "Our DFT code, PBEsol relaxation (40 atoms, 16 k-points, 13 steps): 14 s on 16 vCPUs (Intel Xeon)"}, {"method": "PBEsol", "program": "VASP 6.6.1", "values": {"volume": 9.63, "a": 7.87, "b": 7.523, "c": 7.688, "β": 122.2}, "minus_measured": {"volume": 0.65, "a": 0.461, "b": -0.143, "c": 0.646, "β": 6.16}, "volume_above_measured_percent": 7.2}, {"method": "revPBE", "program": "our DFT code", "caution": "Some of these results are doubtful; see the notes after them.", "values": {"volume": 15.61}, "minus_measured": {"volume": 6.63}, "volume_above_measured_percent": 73.8, "vCPU_hours": 0.43, "longest_run": "Our DFT code, revPBE relaxation (40 atoms, 36 k-points, 28 steps): 25 s on 16 vCPUs (AMD EPYC)"}, {"method": "RPBE", "program": "our DFT code", "caution": "Some of these results are doubtful; see the notes after them.", "values": {"volume": 13.73}, "minus_measured": {"volume": 4.75}, "volume_above_measured_percent": 52.9, "vCPU_hours": 0.38, "longest_run": "Our DFT code, RPBE relaxation (40 atoms, 36 k-points, 18 steps): 27 s on 16 vCPUs (AMD EPYC)"}], "GGAs with dispersion forces": [{"method": "BEEF-vdW", "program": "VASP 6.6.1", "values": {"volume": 10.28, "a": 8.16, "b": 7.837, "c": 7.394, "β": 119.59}, "minus_measured": {"volume": 1.3, "a": 0.751, "b": 0.171, "c": 0.352, "β": 3.55}, "volume_above_measured_percent": 14.4}, {"method": "optB86b-vdW", "program": "VASP 6.6.1", "values": {"volume": 8.67, "a": 7.209, "b": 7.637, "c": 6.927, "β": 114.63}, "minus_measured": {"volume": -0.31, "a": -0.2, "b": -0.029, "c": -0.115, "β": -1.41}, "volume_above_measured_percent": -3.5}, {"method": "optB88-vdW", "program": "VASP 6.6.1", "values": {"volume": 8.71, "a": 7.247, "b": 7.652, "c": 6.907, "β": 114.56}, "minus_measured": {"volume": -0.27, "a": -0.162, "b": -0.014, "c": -0.135, "β": -1.48}, "volume_above_measured_percent": -3.1}, {"method": "PBE+D3", "program": "our DFT code", "values": {"volume": 9.13, "a": 7.523, "b": 7.62, "c": 7.196, "β": 117.69}, "minus_measured": {"volume": 0.15, "a": 0.114, "b": -0.046, "c": 0.154, "β": 1.65}, "volume_above_measured_percent": 1.6, "vCPU_hours": 0.29, "longest_run": "Our DFT code, PBE+D3 relaxation (40 atoms, 36 k-points, 11 steps): 14 s on 16 vCPUs (Intel Xeon)"}, {"method": "rev-vdW-DF2", "program": "VASP 6.6.1", "values": {"volume": 8.81, "a": 7.308, "b": 7.636, "c": 6.996, "β": 115.51}, "minus_measured": {"volume": -0.17, "a": -0.101, "b": -0.03, "c": -0.046, "β": -0.53}, "volume_above_measured_percent": -2.0}, {"method": "revPBE+D3", "program": "our DFT code", "values": {"volume": 9.13, "a": 7.442, "b": 7.678, "c": 7.139, "β": 116.48}, "minus_measured": {"volume": 0.15, "a": 0.033, "b": 0.012, "c": 0.097, "β": 0.44}, "volume_above_measured_percent": 1.6, "vCPU_hours": 0.25, "longest_run": "Our DFT code, revPBE+D3 single point with band energies (40 atoms, 36 k-points, bands at 75 k-points): 11 s on 16 vCPUs (AMD EPYC)"}, {"method": "rVV10", "program": "VASP 6.6.1", "values": {"volume": 8.77, "a": 7.284, "b": 7.658, "c": 6.924, "β": 114.8}, "minus_measured": {"volume": -0.21, "a": -0.125, "b": -0.008, "c": -0.118, "β": -1.24}, "volume_above_measured_percent": -2.4}, {"method": "vdW-DF-cx", "program": "VASP 6.6.1", "values": {"volume": 8.9, "a": 7.317, "b": 7.632, "c": 7.098, "β": 116.12}, "minus_measured": {"volume": -0.08, "a": -0.092, "b": -0.034, "c": 0.056, "β": 0.08}, "volume_above_measured_percent": -1.0}, {"method": "vdW-DF2", "program": "VASP 6.6.1", "values": {"volume": 9.47, "a": 7.676, "b": 7.793, "c": 7.05, "β": 116.1}, "minus_measured": {"volume": 0.49, "a": 0.267, "b": 0.127, "c": 0.008, "β": 0.06}, "volume_above_measured_percent": 5.4}, {"method": "vdW-DF3-opt2", "program": "VASP 6.6.1", "values": {"volume": 8.62, "a": 7.207, "b": 7.615, "c": 6.918, "β": 114.81}, "minus_measured": {"volume": -0.36, "a": -0.202, "b": -0.051, "c": -0.124, "β": -1.23}, "volume_above_measured_percent": -4.1}], "meta-GGAs": [{"method": "LAK", "program": "VASP 6.6.1", "values": {"volume": 8.72, "a": 7.319, "b": 7.677, "c": 6.783, "β": 113.84}, "minus_measured": {"volume": -0.26, "a": -0.09, "b": 0.011, "c": -0.259, "β": -2.2}, "volume_above_measured_percent": -3.0}, {"method": "MS2", "program": "VASP 6.6.1", "values": {"volume": 9.63, "a": 7.743, "b": 7.709, "c": 7.35, "β": 118.63}, "minus_measured": {"volume": 0.65, "a": 0.334, "b": 0.043, "c": 0.308, "β": 2.59}, "volume_above_measured_percent": 7.1}, {"method": "revTPSS", "program": "VASP 6.6.1", "caution": "Some of these results are doubtful; see the notes after them.", "values": {"volume": 13.39}, "minus_measured": {"volume": 4.41}, "volume_above_measured_percent": 49.0}, {"method": "r²SCAN", "program": "our DFT code", "values": {"volume": 8.96, "a": 7.407, "b": 7.648, "c": 7.05, "β": 116.18}, "minus_measured": {"volume": -0.02, "a": -0.002, "b": -0.018, "c": 0.008, "β": 0.14}, "volume_above_measured_percent": -0.3, "vCPU_hours": 0.25, "longest_run": "Our DFT code, r²SCAN relaxation (40 atoms, 36 k-points, 11 steps): 10 s on 16 vCPUs (AMD EPYC)"}, {"method": "r²SCAN", "program": "VASP 6.6.1", "values": {"volume": 8.96, "a": 7.404, "b": 7.637, "c": 7.079, "β": 116.42}, "minus_measured": {"volume": -0.02, "a": -0.005, "b": -0.029, "c": 0.037, "β": 0.38}, "volume_above_measured_percent": -0.2}, {"method": "r²SCAN", "program": "ABINIT 10.8.3", "values": {"volume": 8.93, "a": 7.385, "b": 7.637, "c": 7.059, "β": 116.22}, "minus_measured": {"volume": -0.05, "a": -0.024, "b": -0.029, "c": 0.017, "β": 0.18}, "volume_above_measured_percent": -0.6}, {"method": "r²SCAN+D3", "program": "our DFT code", "values": {"volume": 8.55, "a": 7.174, "b": 7.62, "c": 6.86, "β": 114.27}, "minus_measured": {"volume": -0.43, "a": -0.235, "b": -0.046, "c": -0.182, "β": -1.77}, "volume_above_measured_percent": -4.9, "vCPU_hours": 0.27, "longest_run": "Our DFT code, r²SCAN+D3 relaxation (40 atoms, 36 k-points, 10 steps): 13 s on 16 vCPUs (Intel Xeon)"}, {"method": "r²SCAN+D4", "program": "our DFT code", "values": {"volume": 8.6, "a": 7.205, "b": 7.623, "c": 6.883, "β": 114.53}, "minus_measured": {"volume": -0.38, "a": -0.204, "b": -0.043, "c": -0.159, "β": -1.51}, "volume_above_measured_percent": -4.3, "vCPU_hours": 0.35, "longest_run": "Our DFT code, r²SCAN+D4 single point with band energies (40 atoms, 36 k-points, bands at 89 k-points): 18 s on 16 vCPUs (Intel Xeon)"}, {"method": "r²SCAN+rVV10", "program": "our DFT code", "values": {"volume": 8.38, "a": 7.065, "b": 7.616, "c": 6.786, "β": 113.33}, "minus_measured": {"volume": -0.6, "a": -0.344, "b": -0.05, "c": -0.256, "β": -2.71}, "volume_above_measured_percent": -6.7, "vCPU_hours": 0.25, "longest_run": "Our DFT code, r²SCAN+rVV10 relaxation (40 atoms, 120 k-points, 2 steps): 10 s on 16 vCPUs (AMD EPYC)"}, {"method": "SCAN", "program": "VASP 6.6.1", "values": {"volume": 8.77, "a": 7.316, "b": 7.606, "c": 7.01, "β": 115.87}, "minus_measured": {"volume": -0.21, "a": -0.093, "b": -0.06, "c": -0.032, "β": -0.17}, "volume_above_measured_percent": -2.3}], "hybrid functionals": [{"method": "B3LYP", "program": "our DFT code", "caution": "Some of these results are doubtful; see the notes after them.", "values": {"volume": 19.72}, "minus_measured": {"volume": 10.74}, "volume_above_measured_percent": 119.5, "vCPU_hours": 1.5, "longest_run": "Our DFT code, B3LYP relaxation (40 atoms, 8 k-points, 29 steps): 3.4 min on 16 vCPUs (AMD EPYC)"}, {"method": "HSE06", "program": "our DFT code", "caution": "Some of these results are doubtful; see the notes after them.", "values": {"volume": 11.01, "a": 8.819, "b": 7.652, "c": 8.107, "β": 126.41}, "minus_measured": {"volume": 2.03, "a": 1.41, "b": -0.014, "c": 1.065, "β": 10.37}, "volume_above_measured_percent": 22.5, "vCPU_hours": 0.6, "longest_run": "Our DFT code, HSE06 relaxation (40 atoms, 8 k-points, 13 steps): 41 s on 16 vCPUs (AMD EPYC)"}, {"method": "HSE06", "program": "VASP 6.6.1", "caution": "Some of these results are doubtful; see the notes after them.", "values": {"volume": 11.25, "a": 8.95, "b": 7.657, "c": 8.246, "β": 127.26}, "minus_measured": {"volume": 2.27, "a": 1.541, "b": -0.009, "c": 1.204, "β": 11.22}, "volume_above_measured_percent": 25.2}, {"method": "HSE06+D3", "program": "our DFT code", "values": {"volume": 9.07, "a": 7.564, "b": 7.604, "c": 7.127, "β": 117.7}, "minus_measured": {"volume": 0.09, "a": 0.155, "b": -0.062, "c": 0.085, "β": 1.66}, "volume_above_measured_percent": 1.0, "vCPU_hours": 0.55, "longest_run": "Our DFT code, HSE06+D3 relaxation (40 atoms, 8 k-points, 11 steps): 30 s on 16 vCPUs (AMD EPYC)"}, {"method": "HSEsol", "program": "our DFT code", "values": {"volume": 9.5, "a": 7.863, "b": 7.542, "c": 7.49, "β": 121.21}, "minus_measured": {"volume": 0.52, "a": 0.454, "b": -0.124, "c": 0.448, "β": 5.17}, "volume_above_measured_percent": 5.7, "vCPU_hours": 2.1, "longest_run": "Our DFT code, HSEsol relaxation (40 atoms, 8 k-points, 14 steps): 4.4 min on 16 vCPUs (AMD EPYC)"}, {"method": "PBE0", "program": "our DFT code", "caution": "Some of these results are doubtful; see the notes after them.", "values": {"volume": 11.0, "a": 8.807, "b": 7.651, "c": 8.107, "β": 126.37}, "minus_measured": {"volume": 2.02, "a": 1.398, "b": -0.015, "c": 1.065, "β": 10.33}, "volume_above_measured_percent": 22.4, "vCPU_hours": 0.71, "longest_run": "Our DFT code, PBE0 relaxation (40 atoms, 8 k-points, 13 steps): 47 s on 16 vCPUs (AMD EPYC)"}, {"method": "r²SCAN0", "program": "our DFT code", "values": {"volume": 9.02, "a": 7.496, "b": 7.635, "c": 7.068, "β": 116.84}, "minus_measured": {"volume": 0.04, "a": 0.087, "b": -0.031, "c": 0.026, "β": 0.8}, "volume_above_measured_percent": 0.4, "vCPU_hours": 0.58, "longest_run": "Our DFT code, r²SCAN0 relaxation (40 atoms, 8 k-points, 9 steps): 47 s on 16 vCPUs (Intel Xeon)"}, {"method": "r²SCANh", "program": "our DFT code", "values": {"volume": 8.99, "a": 7.443, "b": 7.644, "c": 7.059, "β": 116.44}, "minus_measured": {"volume": 0.01, "a": 0.034, "b": -0.022, "c": 0.017, "β": 0.4}, "volume_above_measured_percent": 0.1, "vCPU_hours": 0.45, "longest_run": "Our DFT code, r²SCANh relaxation (40 atoms, 8 k-points, 8 steps): 23 s on 16 vCPUs (AMD EPYC)"}]}, "without_a_value": [{"methods": ["AM05 in VASP"], "why": "It gave no result. The electrons did not reach self-consistency."}, {"methods": ["r²SCAN-L in VASP"], "why": "Our set-up doesn't run it."}, {"methods": ["OFR2 in VASP"], "why": "Our set-up doesn't run it."}], "notes_on_the_results": {"notes_on_several_methods": [{"methods": ["BLYP", "PBE", "revPBE", "RPBE", "revTPSS", "B3LYP"], "note": "Its relaxation moved far from the starting structure, so its bonding may differ from the real crystal's."}, {"methods": ["BLYP", "PBE", "revPBE", "RPBE", "revTPSS", "B3LYP", "HSE06", "PBE0"], "note": "Its layers, chains or molecules are all but unbound in this functional, so its volume probably depends on where the relaxation stopped."}]}}